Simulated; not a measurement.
{"formula": "Pb2MnO4", "space_group": "P-42_1c", "property": "magnetic order and moments", "units": {}, "notes": ["A real order can be non-collinear, or repeat over a longer distance than any of the few arrangements that are calculated.", "A calculated order is given here only by its sort, so an antiferromagnetic one may have another pattern than the measured one.", "The measured volume is a single paper's, mostly at room temperature, and other papers' can differ from it by 1 or 2%.", "The starting structure is a measured one from the Crystallography Open Database, with 56 atoms in the primitive cell.", "The ground states with a U are in r²SCAN+U (U = 1.7 eV on Mn) and PBE+U (U = 3.9 eV on Mn).", "Each ground state has the lowest of a few collinear magnetic orders, which needn't be the real crystal's.", "A method without structure_from relaxed the crystal itself. Its time sums all of its runs on this crystal, with any search of magnetic orders. A method with structure_from starts from that ground state, whose runs its time leaves out, and so does one with relaxed_again_from, which then relaxes the crystal by its own method. Runs on elements and free atoms, which many crystals share, are mostly left out too. Machines differ, so like runs' times can differ severalfold. K-points are counted before symmetry."], "measured": [{"quantity": "magnetic order", "value": "antiferromagnetic", "conditions": "non-collinear", "source": "quoted by Radaelli and Gurung, arXiv:2501.02947, 2025"}], "calculated": {"the local density approximation": [{"method": "LDA, among collinear orders", "program": "our DFT code", "values": {"magnetic order": "antiferromagnetic"}, "volume_above_measured_percent": -4.8, "vCPU_hours": 14, "longest_run": "Our DFT code, LDA single point with band energies (56 atoms, 72 k-points, bands at 52 k-points, spin-polarised): 5.4 min on 16 vCPUs (Intel Xeon)"}], "GGAs": [{"method": "AM05, among collinear orders", "program": "VASP 6.6.1", "values": {"magnetic order": "antiferromagnetic"}, "volume_above_measured_percent": 1.0}, {"method": "BLYP, among collinear orders", "program": "our DFT code", "values": {"magnetic order": "antiferromagnetic"}, "volume_above_measured_percent": 12.2, "vCPU_hours": 7.3, "longest_run": "Our DFT code, BLYP single point (56 atoms, 12 k-points, spin-polarised): 5.9 min on 4 vCPUs (Intel Xeon)"}, {"method": "PBE, among collinear orders", "program": "VASP 6.6.1", "values": {"magnetic order": "antiferromagnetic"}, "volume_above_measured_percent": 5.8}, {"method": "PBE, among collinear orders", "program": "our DFT code", "values": {"magnetic order": "antiferromagnetic"}, "volume_above_measured_percent": 5.7, "vCPU_hours": 8.3, "longest_run": "Our DFT code, PBE single point (56 atoms, 12 k-points, spin-polarised): 6.0 min on 4 vCPUs (Intel Xeon)"}, {"method": "PBEsol, among collinear orders", "program": "our DFT code", "values": {"magnetic order": "antiferromagnetic"}, "volume_above_measured_percent": -0.8, "vCPU_hours": 13, "longest_run": "Our DFT code, PBEsol single point (56 atoms, 12 k-points, spin-polarised): 4.7 min on 4 vCPUs (Intel Xeon)"}, {"method": "PBEsol, among collinear orders", "program": "VASP 6.6.1", "values": {"magnetic order": "antiferromagnetic"}, "volume_above_measured_percent": -0.6}, {"method": "revPBE, among collinear orders", "program": "our DFT code", "values": {"magnetic order": "antiferromagnetic"}, "volume_above_measured_percent": 9.7, "vCPU_hours": 7.6, "longest_run": "Our DFT code, revPBE single point (56 atoms, 12 k-points, spin-polarised): 4.7 min on 4 vCPUs (Intel Xeon)"}, {"method": "RPBE, among collinear orders", "program": "our DFT code", "values": {"magnetic order": "antiferromagnetic"}, "volume_above_measured_percent": 11.2, "vCPU_hours": 8.9, "longest_run": "Our DFT code, RPBE single point (56 atoms, 12 k-points, spin-polarised): 5.9 min on 4 vCPUs (Intel Xeon)"}], "GGAs with dispersion forces": [{"method": "BEEF-vdW, among collinear orders", "program": "VASP 6.6.1", "values": {"magnetic order": "antiferromagnetic"}, "volume_above_measured_percent": 7.7}, {"method": "optB86b-vdW, among collinear orders", "program": "VASP 6.6.1", "values": {"magnetic order": "antiferromagnetic"}, "volume_above_measured_percent": 1.0}, {"method": "optB88-vdW, among collinear orders", "program": "VASP 6.6.1", "values": {"magnetic order": "antiferromagnetic"}, "volume_above_measured_percent": 2.6}, {"method": "PBE+D3, among collinear orders", "program": "our DFT code", "values": {"magnetic order": "antiferromagnetic"}, "volume_above_measured_percent": 1.5, "vCPU_hours": 7.7, "longest_run": "Our DFT code, PBE+D3 single point (56 atoms, 12 k-points, spin-polarised): 6.0 min on 4 vCPUs (Intel Xeon)"}, {"method": "rev-vdW-DF2, among collinear orders", "program": "VASP 6.6.1", "values": {"magnetic order": "antiferromagnetic"}, "volume_above_measured_percent": 1.8}, {"method": "revPBE+D3, among collinear orders", "program": "our DFT code", "values": {"magnetic order": "antiferromagnetic"}, "volume_above_measured_percent": 1.5, "vCPU_hours": 7.0, "longest_run": "Our DFT code, revPBE+D3 single point (56 atoms, 12 k-points, spin-polarised): 6.0 min on 4 vCPUs (Intel Xeon)"}, {"method": "rVV10, among collinear orders", "program": "VASP 6.6.1", "values": {"magnetic order": "antiferromagnetic"}, "volume_above_measured_percent": 4.4}, {"method": "vdW-DF-cx, among collinear orders", "program": "VASP 6.6.1", "values": {"magnetic order": "antiferromagnetic"}, "volume_above_measured_percent": -0.7}, {"method": "vdW-DF2, among collinear orders", "program": "VASP 6.6.1", "values": {"magnetic order": "antiferromagnetic"}, "volume_above_measured_percent": 12.3}, {"method": "vdW-DF3-opt2, among collinear orders", "program": "VASP 6.6.1", "values": {"magnetic order": "antiferromagnetic"}, "volume_above_measured_percent": 1.0}], "meta-GGAs": [{"method": "LAK, among collinear orders", "program": "VASP 6.6.1", "values": {"magnetic order": "antiferromagnetic"}, "volume_above_measured_percent": 6.6}, {"method": "MS2, among collinear orders", "program": "VASP 6.6.1", "values": {"magnetic order": "antiferromagnetic"}, "volume_above_measured_percent": -0.2}, {"method": "revTPSS, among collinear orders", "program": "VASP 6.6.1", "values": {"magnetic order": "antiferromagnetic"}, "volume_above_measured_percent": 0.6}, {"method": "r²SCAN+D3, among collinear orders", "program": "our DFT code", "qualified_as": {"magnetic order": "undecided"}, "caution": "Some of these results are doubtful; see the notes after them.", "values": {"magnetic order": "antiferromagnetic"}, "volume_above_measured_percent": -0.3, "vCPU_hours": 8.8, "longest_run": "Our DFT code, r²SCAN+D3 relaxation (56 atoms, 12 k-points, spin-polarised, 5 steps): 2.9 min on 16 vCPUs (Intel Xeon)", "notes_on_the_results": {"notes": ["The order that is lowest in the list has no final run to set against this one, so the pattern of the opposed spins is in doubt."]}}, {"method": "r²SCAN+D4, among collinear orders", "program": "our DFT code", "qualified_as": {"magnetic order": "undecided"}, "caution": "Some of these results are doubtful; see the notes after them.", "values": {"magnetic order": "antiferromagnetic"}, "volume_above_measured_percent": 0.2, "vCPU_hours": 9.5, "longest_run": "Our DFT code, r²SCAN+D4 single point with band energies (56 atoms, 40 k-points, bands at 51 k-points, spin-polarised): 4.1 min on 16 vCPUs (Intel Xeon)", "notes_on_the_results": {"notes": ["The order that is lowest in the list has no final run to set against this one, so the pattern of the opposed spins is in doubt."]}}, {"method": "r²SCAN+rVV10, among collinear orders", "program": "our DFT code", "qualified_as": {"magnetic order": "undecided"}, "values": {"magnetic order": "antiferromagnetic"}, "volume_above_measured_percent": -0.9, "vCPU_hours": 12, "longest_run": "Our DFT code, r²SCAN+rVV10 single point with band energies (56 atoms, 40 k-points, bands at 50 k-points, spin-polarised): 6.1 min on 16 vCPUs (Intel Xeon)"}, {"method": "r²SCAN, among collinear orders", "program": "our DFT code", "qualified_as": {"magnetic order": "undecided"}, "caution": "Some of these results are doubtful; see the notes after them.", "values": {"magnetic order": "antiferromagnetic"}, "volume_above_measured_percent": 1.5, "vCPU_hours": 9.4, "longest_run": "Our DFT code, r²SCAN single point with band energies (56 atoms, 40 k-points, bands at 18 k-points, spin-polarised): 3.5 min on 16 vCPUs (Intel Xeon)", "notes_on_the_results": {"notes": ["The order that is lowest in the list has no final run to set against this one, so the pattern of the opposed spins is in doubt."]}}, {"method": "r²SCAN, among collinear orders", "program": "VASP 6.6.1", "values": {"magnetic order": "antiferromagnetic"}, "volume_above_measured_percent": 1.8}, {"method": "SCAN, among collinear orders", "program": "VASP 6.6.1", "values": {"magnetic order": "antiferromagnetic"}, "volume_above_measured_percent": 0.6}], "functionals with a Hubbard U": [{"method": "PBE+U, among collinear orders", "program": "our DFT code", "qualified_as": {"magnetic order": "undecided"}, "values": {"magnetic order": "ferromagnetic"}, "volume_above_measured_percent": 7.1, "vCPU_hours": 16, "longest_run": "Our DFT code, PBE+U single point (112 atoms, 20 k-points, spin-polarised): 5.7 min on 16 vCPUs (Intel Xeon)"}, {"method": "r²SCAN+U, among collinear orders", "program": "our DFT code", "values": {"magnetic order": "antiferromagnetic"}, "volume_above_measured_percent": 2.0, "vCPU_hours": 12, "longest_run": "Our DFT code, r²SCAN+U single point with band energies (112 atoms, 20 k-points, bands at 15 k-points, spin-polarised): 6.2 min on 16 vCPUs (AMD EPYC)"}], "hybrid functionals": [{"method": "B3LYP, among a few collinear orders from r²SCAN's search", "program": "our DFT code", "qualified_as": {"magnetic order": "undecided"}, "values": {"magnetic order": "antiferromagnetic"}, "volume_above_measured_percent": 7.3, "vCPU_hours": 46, "longest_run": "Our DFT code, B3LYP single point (56 atoms, 4 k-points, spin-polarised): 16 min on 32 vCPUs (Intel Xeon)"}, {"method": "HSE06+D3, among a few collinear orders from r²SCAN's search", "program": "our DFT code", "qualified_as": {"magnetic order": "undecided"}, "values": {"magnetic order": "antiferromagnetic"}, "volume_above_measured_percent": -2.7, "vCPU_hours": 33, "longest_run": "Our DFT code, HSE06+D3 single point (56 atoms, 4 k-points, spin-polarised): 9.3 min on 32 vCPUs (AMD EPYC)"}, {"method": "HSE06, among a few collinear orders from r²SCAN's search", "program": "our DFT code", "qualified_as": {"magnetic order": "undecided"}, "values": {"magnetic order": "antiferromagnetic"}, "volume_above_measured_percent": 2.0, "vCPU_hours": 37, "longest_run": "Our DFT code, HSE06 single point (56 atoms, 4 k-points, spin-polarised): 14 min on 32 vCPUs (Intel Xeon)"}, {"method": "HSEsol, among a few collinear orders from r²SCAN's search", "program": "our DFT code", "qualified_as": {"magnetic order": "undecided"}, "values": {"magnetic order": "antiferromagnetic"}, "volume_above_measured_percent": -2.1, "vCPU_hours": 96, "longest_run": "Our DFT code, HSEsol relaxation (56 atoms, 4 k-points, spin-polarised, 8 steps): 67 min on 32 vCPUs (Intel Xeon)"}, {"method": "PBE0, among a few collinear orders from r²SCAN's search", "program": "our DFT code", "qualified_as": {"magnetic order": "undecided"}, "values": {"magnetic order": "antiferromagnetic"}, "volume_above_measured_percent": 1.8, "vCPU_hours": 39, "longest_run": "Our DFT code, PBE0 single point (56 atoms, 4 k-points, spin-polarised): 14 min on 32 vCPUs (Intel Xeon)"}, {"method": "r²SCAN0, among a few collinear orders from r²SCAN's search", "program": "our DFT code", "qualified_as": {"magnetic order": "undecided"}, "values": {"magnetic order": "antiferromagnetic"}, "volume_above_measured_percent": -0.3, "vCPU_hours": 43, "longest_run": "Our DFT code, r²SCAN0 single point (56 atoms, 4 k-points, spin-polarised): 15 min on 32 vCPUs (Intel Xeon)"}, {"method": "r²SCANh, among a few collinear orders from r²SCAN's search", "program": "our DFT code", "qualified_as": {"magnetic order": "undecided"}, "values": {"magnetic order": "antiferromagnetic"}, "volume_above_measured_percent": 0.8, "vCPU_hours": 33, "longest_run": "Our DFT code, r²SCANh single point (56 atoms, 4 k-points, spin-polarised): 12 min on 32 vCPUs (Intel Xeon)"}]}, "without_a_value": [{"methods": ["r²SCAN in ABINIT"], "why": "It gave no result. Our own script stopped ABINIT's run of band energies, because its log had been silent for 30 minutes. But ABINIT logs only the first k-point of such a run, so it was probably still working. That is listed as an error, though the stop was ours."}, {"methods": ["r²SCAN-L in VASP"], "why": "Our set-up doesn't run it."}, {"methods": ["OFR2 in VASP"], "why": "Our set-up doesn't run it."}]}